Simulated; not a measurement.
{"formula": "NiPS3", "space_group": "C2/m", "property": "magnetic order and moments", "units": {"spin moment of Ni": "μB"}, "notes": ["A real order can be non-collinear, or repeat over a longer distance than any of the few arrangements that are calculated.", "An ordered moment that is measured by neutrons includes the orbital part, and in an antiferromagnet is lowered by zero-point fluctuations of the spins, while a calculated one is the spin within a sphere.", "An atom's calculated moment is the spin within a sphere whose radius is about 0.4 of its shortest bond. That isn't what is measured: in an ionic crystal it leaves out part of the ion's spin, a tenth in one test. So no difference from a measured moment is worked out.", "A calculated order is given here only by its sort, so an antiferromagnetic one may have another pattern than the measured one.", "A ground state's magnetic order is among collinear orders.", "A ground state's spin moment of Ni is of the spin within an atomic sphere.", "A hybrid's magnetic order is among a few collinear orders from r²SCAN's search.", "The starting structure is a calculated one from the Materials Project, with 10 atoms in the primitive cell.", "The ground states with a U are in PBE+U (U = 6.2 eV on Ni).", "Each ground state has the lowest of a few collinear magnetic orders, which needn't be the real crystal's.", "A method without structure_from relaxed the crystal itself. Its time sums all of its runs on this crystal, with any search of magnetic orders. A method with structure_from starts from that ground state, whose runs its time leaves out, and so does one with relaxed_again_from, which then relaxes the crystal by its own method. Runs on elements and free atoms, which many crystals share, are mostly left out too. Machines differ, so like runs' times can differ severalfold. K-points are counted before symmetry."], "caution": "Some of these results are doubtful; see the notes after them.", "measured": [{"quantity": "magnetic order", "value": "antiferromagnetic", "conditions": "in a zigzag pattern, by resonant x-ray diffraction, on a single crystal, at low temperature", "source": "Plumley et al., arXiv:2310.07948, 2023"}, {"quantity": "ordered moment of Ni", "value": 1.05, "conditions": "by neutron diffraction", "source": "quoted by Wildes et al., arXiv:2207.07448, 2022"}], "calculated": {"the local density approximation": [{"method": "LDA", "program": "our DFT code", "notes": ["The ground state's runs didn't search the filling of the open d or f shell, so a state of lower energy, perhaps with a gap, may have been missed."], "values": {"magnetic order": "antiferromagnetic", "spin moment of Ni": 0.78}, "vCPU_hours": 1.6, "longest_run": "Our DFT code, LDA relaxation (20 atoms, 252 k-points, spin-polarised, 2 steps): 51 s on 16 vCPUs (AMD EPYC)"}], "GGAs": [{"method": "AM05", "program": "VASP 6.6.1", "caution": "Some of these results are doubtful; see the notes after them.", "values": {"magnetic order": "antiferromagnetic", "spin moment of Ni": 0.96}}, {"method": "BLYP", "program": "our DFT code", "caution": "Some of these results are doubtful; see the notes after them.", "values": {"magnetic order": "antiferromagnetic", "spin moment of Ni": 1.21}, "vCPU_hours": 2.2, "longest_run": "Our DFT code, BLYP relaxation (10 atoms, 100 k-points, spin-polarised, 29 steps): 80 s on 16 vCPUs (Intel Xeon)"}, {"method": "PBE", "program": "VASP 6.6.1", "caution": "Some of these results are doubtful; see the notes after them.", "values": {"magnetic order": "antiferromagnetic", "spin moment of Ni": 1.15}, "notes_on_the_results": {"notes": ["The order that is lowest in the list has no final run to set against this one, so the pattern of the opposed spins is in doubt."]}}, {"method": "PBE", "program": "our DFT code", "values": {"magnetic order": "antiferromagnetic", "spin moment of Ni": 1.15}, "vCPU_hours": 1.3, "longest_run": "Our DFT code, PBE relaxation (20 atoms, 54 k-points, spin-polarised, 11 steps): 37 s on 16 vCPUs (Intel Xeon)"}, {"method": "PBEsol", "program": "our DFT code", "values": {"magnetic order": "antiferromagnetic", "spin moment of Ni": 1.0}, "vCPU_hours": 1.8, "longest_run": "Our DFT code, PBEsol relaxation (10 atoms, 192 k-points, spin-polarised, 13 steps): 39 s on 16 vCPUs (AMD EPYC)"}, {"method": "PBEsol", "program": "VASP 6.6.1", "values": {"magnetic order": "antiferromagnetic", "spin moment of Ni": 1.01}}, {"method": "revPBE", "program": "our DFT code", "caution": "Some of these results are doubtful; see the notes after them.", "values": {"magnetic order": "antiferromagnetic", "spin moment of Ni": 1.2}, "vCPU_hours": 1.9, "longest_run": "Our DFT code, revPBE relaxation (20 atoms, 45 k-points, spin-polarised, 11 steps): 59 s on 16 vCPUs (Intel Xeon)"}, {"method": "RPBE", "program": "our DFT code", "caution": "Some of these results are doubtful; see the notes after them.", "values": {"magnetic order": "antiferromagnetic", "spin moment of Ni": 1.22}, "vCPU_hours": 1.5, "longest_run": "Our DFT code, RPBE single point with band energies (20 atoms, 96 k-points, bands at 108 k-points, spin-polarised): 73 s on 16 vCPUs (Intel Xeon)"}], "GGAs with dispersion forces": [{"method": "BEEF-vdW", "program": "VASP 6.6.1", "caution": "Some of these results are doubtful; see the notes after them.", "values": {"magnetic order": "antiferromagnetic", "spin moment of Ni": 1.23}, "notes_on_the_results": {"notes": ["The order that is lowest in the list has no final run to set against this one, so the pattern of the opposed spins is in doubt."]}}, {"method": "optB86b-vdW", "program": "VASP 6.6.1", "values": {"magnetic order": "antiferromagnetic", "spin moment of Ni": 1.09}}, {"method": "optB88-vdW", "program": "VASP 6.6.1", "values": {"magnetic order": "antiferromagnetic", "spin moment of Ni": 1.14}}, {"method": "PBE+D3", "program": "our DFT code", "caution": "Some of these results are doubtful; see the notes after them.", "values": {"magnetic order": "antiferromagnetic", "spin moment of Ni": 1.1}, "vCPU_hours": 1.4, "longest_run": "Our DFT code, PBE+D3 single point with band energies (20 atoms, 120 k-points, bands at 147 k-points, spin-polarised): 61 s on 16 vCPUs (Intel Xeon)", "notes_on_the_results": {"notes": ["D3's coefficients change steeply with this crystal's size, which may have given it a false cell, energy, modulus or magnetic order."]}}, {"method": "rev-vdW-DF2", "program": "VASP 6.6.1", "values": {"magnetic order": "antiferromagnetic", "spin moment of Ni": 1.08}}, {"method": "revPBE+D3", "program": "our DFT code", "caution": "Some of these results are doubtful; see the notes after them.", "values": {"magnetic order": "antiferromagnetic", "spin moment of Ni": 1.12}, "vCPU_hours": 1.6, "longest_run": "Our DFT code, revPBE+D3 single point with band energies (20 atoms, 126 k-points, bands at 50 k-points, spin-polarised): 52 s on 16 vCPUs (AMD EPYC)", "notes_on_the_results": {"notes": ["D3's coefficients change steeply with this crystal's size, which may have given it a false cell, energy, modulus or magnetic order."]}}, {"method": "rVV10", "program": "VASP 6.6.1", "values": {"magnetic order": "antiferromagnetic", "spin moment of Ni": 1.18}}, {"method": "vdW-DF-cx", "program": "VASP 6.6.1", "values": {"magnetic order": "antiferromagnetic", "spin moment of Ni": 1.05}}, {"method": "vdW-DF2", "program": "VASP 6.6.1", "values": {"magnetic order": "antiferromagnetic", "spin moment of Ni": 1.25}}, {"method": "vdW-DF3-opt2", "program": "VASP 6.6.1", "values": {"magnetic order": "antiferromagnetic", "spin moment of Ni": 1.07}}], "meta-GGAs": [{"method": "LAK", "program": "VASP 6.6.1", "values": {"magnetic order": "antiferromagnetic", "spin moment of Ni": 1.52}}, {"method": "MS2", "program": "VASP 6.6.1", "values": {"magnetic order": "antiferromagnetic", "spin moment of Ni": 1.45}}, {"method": "revTPSS", "program": "VASP 6.6.1", "caution": "Some of these results are doubtful; see the notes after them.", "values": {"magnetic order": "antiferromagnetic", "spin moment of Ni": 1.26}}, {"method": "r²SCAN", "program": "our DFT code", "values": {"magnetic order": "antiferromagnetic", "spin moment of Ni": 1.4}, "vCPU_hours": 0.95, "longest_run": "Our DFT code, r²SCAN single point (20 atoms, 18 k-points, spin-polarised, light settings): 37 s on 4 vCPUs (Intel Xeon)"}, {"method": "r²SCAN", "program": "VASP 6.6.1", "values": {"magnetic order": "antiferromagnetic", "spin moment of Ni": 1.4}}, {"method": "r²SCAN+D3", "program": "our DFT code", "values": {"magnetic order": "antiferromagnetic", "spin moment of Ni": 1.38}, "vCPU_hours": 1.1, "longest_run": "Our DFT code, r²SCAN+D3 single point with band energies (20 atoms, 96 k-points, bands at 77 k-points, spin-polarised): 41 s on 16 vCPUs (Intel Xeon)"}, {"method": "r²SCAN+D4", "program": "our DFT code", "values": {"magnetic order": "antiferromagnetic", "spin moment of Ni": 1.39}, "vCPU_hours": 1.1, "longest_run": "Our DFT code, r²SCAN+D4 single point with band energies (20 atoms, 96 k-points, bands at 77 k-points, spin-polarised): 30 s on 16 vCPUs (Intel Xeon)"}, {"method": "r²SCAN+rVV10", "program": "our DFT code", "values": {"magnetic order": "antiferromagnetic", "spin moment of Ni": 1.39}, "vCPU_hours": 1.3, "longest_run": "Our DFT code, r²SCAN+rVV10 single point (10 atoms, 80 k-points, spin-polarised, light settings): 30 s on 4 vCPUs (Intel Xeon)"}, {"method": "r²SCAN-L", "program": "VASP 6.6.1", "values": {"magnetic order": "antiferromagnetic", "spin moment of Ni": 1.34}}], "functionals with a Hubbard U": [{"method": "PBE+U", "program": "our DFT code", "values": {"magnetic order": "antiferromagnetic", "spin moment of Ni": 1.57}, "vCPU_hours": 1.0, "longest_run": "Our DFT code, PBE+U single point with band energies (20 atoms, 96 k-points, bands at 88 k-points, spin-polarised): 37 s on 16 vCPUs (Intel Xeon)"}, {"method": "PBEsol with its own U and V", "program": "our DFT code", "structure_from": "r²SCAN+rVV10", "calculation": "linear response for U and V", "magnetic_order_of_its_ground_state": "antiferromagnetic", "values": {"spin moment of Ni": 1.51}, "vCPU_hours": 1.4, "longest_run": "Our DFT code, PBEsol+U+V self-consistent Hubbard parameters by DFPT with ground states and bands (20 atoms, 4 k-points, 6-point q-mesh, spin-polarised): 5.4 min on 16 vCPUs (AMD EPYC)"}, {"method": "r²SCAN with its own U and V", "program": "our DFT code", "structure_from": "r²SCAN+rVV10", "calculation": "linear response for U and V in r²SCAN", "magnetic_order_of_its_ground_state": "antiferromagnetic", "values": {"spin moment of Ni": 1.64}, "vCPU_hours": 16, "longest_run": "Our DFT code, r²SCAN+U+V self-consistent Hubbard parameters by finite-difference linear response in the cell and a supercell, with ground states and bands (160 atoms, 1 k-point, spin-polarised): 16 min on 60 vCPUs (Intel Xeon)"}], "hybrid functionals": [{"method": "B3LYP", "program": "our DFT code", "qualified_as": {"magnetic order": "its energy against the other sort of order wasn't established"}, "caution": "Some of these results are doubtful; see the notes after them.", "values": {"magnetic order": "antiferromagnetic", "spin moment of Ni": 1.52}, "vCPU_hours": 8.8, "longest_run": "Our DFT code, B3LYP relaxation (20 atoms, 18 k-points, spin-polarised, 24 steps): 11 min on 16 vCPUs (Intel Xeon)"}, {"method": "HSE06", "program": "our DFT code", "qualified_as": {"magnetic order": "its energy against the other sort of order wasn't established"}, "values": {"magnetic order": "antiferromagnetic", "spin moment of Ni": 1.56}, "vCPU_hours": 5.0, "longest_run": "Our DFT code, HSE06 single point (20 atoms, 18 k-points, spin-polarised): 3.9 min on 16 vCPUs (AMD EPYC)"}, {"method": "HSE06+D3", "program": "our DFT code", "caution": "Some of these results are doubtful; see the notes after them.", "values": {"magnetic order": "antiferromagnetic", "spin moment of Ni": 1.53}, "vCPU_hours": 4.1, "longest_run": "Our DFT code, HSE06+D3 single point (20 atoms, 18 k-points, spin-polarised): 3.5 min on 16 vCPUs (AMD EPYC)", "notes_on_the_results": {"notes": ["D3's coefficients change steeply with this crystal's size, which may have given it a false cell, energy, modulus or magnetic order."]}}, {"method": "HSEsol", "program": "our DFT code", "values": {"magnetic order": "antiferromagnetic", "spin moment of Ni": 1.51}, "vCPU_hours": 20, "longest_run": "Our DFT code, HSEsol relaxation (20 atoms, 18 k-points, spin-polarised, 6 steps): 38 min on 16 vCPUs (AMD EPYC)"}, {"method": "PBE0", "program": "our DFT code", "qualified_as": {"magnetic order": "its energy against the other sort of order wasn't established"}, "values": {"magnetic order": "antiferromagnetic", "spin moment of Ni": 1.56}, "vCPU_hours": 6.0, "longest_run": "Our DFT code, PBE0 single point (20 atoms, 18 k-points, spin-polarised): 6.5 min on 16 vCPUs (Intel Xeon)"}, {"method": "r²SCAN0", "program": "our DFT code", "qualified_as": {"magnetic order": "its energy against the other sort of order wasn't established"}, "values": {"magnetic order": "antiferromagnetic", "spin moment of Ni": 1.65}, "vCPU_hours": 5.1, "longest_run": "Our DFT code, r²SCAN0 single point (20 atoms, 18 k-points, spin-polarised): 5.7 min on 16 vCPUs (Intel Xeon)"}, {"method": "r²SCANh", "program": "our DFT code", "values": {"magnetic order": "antiferromagnetic", "spin moment of Ni": 1.52}, "vCPU_hours": 4.9, "longest_run": "Our DFT code, r²SCANh single point (20 atoms, 18 k-points, spin-polarised): 5.1 min on 16 vCPUs (Intel Xeon)"}]}, "without_a_value": [{"methods": ["SCAN in VASP"], "why": "Our set-up doesn't run it."}, {"methods": ["r²SCAN in ABINIT"], "why": "It gave no result. It was stopped before it finished."}, {"methods": ["OFR2 in VASP"], "why": "It gave no result. The electrons settled in another state when the bands were calculated."}], "notes_on_the_results": {"notes_on_several_methods": [{"methods": ["AM05", "BLYP", "revPBE", "RPBE", "revTPSS", "B3LYP"], "note": "Its relaxation moved far from the starting structure, so its bonding may differ from the real crystal's."}, {"methods": ["AM05", "BLYP", "revPBE", "RPBE", "B3LYP"], "note": "Its layers, chains or molecules are all but unbound in this functional, so its volume probably depends on where the relaxation stopped."}]}}